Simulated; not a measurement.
{"formula": "Ba2BiFeS5", "space_group": "Pnma", "property": "cell", "units": {"volume": "Å³ per atom", "a": "Å", "b": "Å", "c": "Å"}, "notes": ["The measured volume is a single paper's, mostly at room temperature, and other papers' can differ from it by 1 or 2%.", "A calculated cell leaves out zero-point and thermal expansion, unless its method names them.", "The starting structure is a measured one from the Crystallography Open Database, with 36 atoms in the primitive cell.", "The ground states with a U are in PBE+U (U = 3.5 eV on Fe).", "Each ground state has the lowest of a few collinear magnetic orders, which needn't be the real crystal's.", "A method without structure_from relaxed the crystal itself. Its time sums all of its runs on this crystal, with any search of magnetic orders. A method with structure_from starts from that ground state, whose runs its time leaves out, and so does one with relaxed_again_from, which then relaxes the crystal by its own method. Runs on elements and free atoms, which many crystals share, are mostly left out too. Machines differ, so like runs' times can differ severalfold. K-points are counted before symmetry."], "measured": [{"quantity": "volume", "value": 26.52, "conditions": "at an unlisted temperature", "source": "Geng et al., Inorganic Chemistry, 2011; COD 4324723"}, {"quantity": "a", "value": 12.121, "conditions": "at an unlisted temperature", "source": "Geng et al., Inorganic Chemistry, 2011; COD 4324723"}, {"quantity": "b", "value": 8.913, "conditions": "at an unlisted temperature", "source": "Geng et al., Inorganic Chemistry, 2011; COD 4324723"}, {"quantity": "c", "value": 8.837, "conditions": "at an unlisted temperature", "source": "Geng et al., Inorganic Chemistry, 2011; COD 4324723"}], "calculated": {"the local density approximation": [{"method": "LDA", "program": "our DFT code", "values": {"volume": 23.98, "a": 11.762, "b": 8.829, "c": 8.311}, "minus_measured": {"volume": -2.54, "a": -0.359, "b": -0.084, "c": -0.526}, "volume_above_measured_percent": -9.6, "magnetic_order": "antiferromagnetic", "vCPU_hours": 5.3, "longest_run": "Our DFT code, LDA single point with band energies (72 atoms, 32 k-points, bands at 59 k-points, spin-polarised): 4.0 min on 16 vCPUs (Intel Xeon)"}], "GGAs": [{"method": "AM05", "program": "VASP 6.6.1", "values": {"volume": 25.85, "a": 12.029, "b": 8.815, "c": 8.776}, "minus_measured": {"volume": -0.67, "a": -0.092, "b": -0.098, "c": -0.061}, "volume_above_measured_percent": -2.5, "magnetic_order": "antiferromagnetic"}, {"method": "BLYP", "program": "our DFT code", "values": {"volume": 29.56, "a": 12.536, "b": 9.04, "c": 9.392}, "minus_measured": {"volume": 3.04, "a": 0.415, "b": 0.127, "c": 0.555}, "volume_above_measured_percent": 11.5, "magnetic_order": "antiferromagnetic", "vCPU_hours": 5.3, "longest_run": "Our DFT code, BLYP single point with band energies (72 atoms, 16 k-points, bands at 56 k-points, spin-polarised): 6.0 min on 16 vCPUs (AMD EPYC)"}, {"method": "PBE", "program": "our DFT code", "values": {"volume": 27.3, "a": 12.216, "b": 8.896, "c": 9.044}, "minus_measured": {"volume": 0.78, "a": 0.095, "b": -0.017, "c": 0.207}, "volume_above_measured_percent": 2.9, "magnetic_order": "antiferromagnetic", "vCPU_hours": 5.8, "longest_run": "Our DFT code, PBE single point with band energies (72 atoms, 24 k-points, bands at 56 k-points, spin-polarised): 8.3 min on 16 vCPUs (Intel Xeon)"}, {"method": "PBEsol", "program": "our DFT code", "values": {"volume": 25.12, "a": 11.931, "b": 8.847, "c": 8.568}, "minus_measured": {"volume": -1.4, "a": -0.19, "b": -0.066, "c": -0.269}, "volume_above_measured_percent": -5.3, "magnetic_order": "antiferromagnetic", "vCPU_hours": 5.0, "longest_run": "Our DFT code, PBEsol single point with band energies (72 atoms, 32 k-points, bands at 59 k-points, spin-polarised): 4.9 min on 16 vCPUs (Intel Xeon)"}, {"method": "revPBE", "program": "our DFT code", "values": {"volume": 28.58, "a": 12.402, "b": 8.973, "c": 9.246}, "minus_measured": {"volume": 2.06, "a": 0.281, "b": 0.06, "c": 0.409}, "volume_above_measured_percent": 7.8, "magnetic_order": "antiferromagnetic", "vCPU_hours": 4.6, "longest_run": "Our DFT code, revPBE single point with band energies (72 atoms, 24 k-points, bands at 56 k-points, spin-polarised): 4.4 min on 16 vCPUs (Intel Xeon)"}, {"method": "RPBE", "program": "our DFT code", "values": {"volume": 29.07, "a": 12.47, "b": 9.007, "c": 9.318}, "minus_measured": {"volume": 2.55, "a": 0.349, "b": 0.094, "c": 0.481}, "volume_above_measured_percent": 9.6, "magnetic_order": "antiferromagnetic", "vCPU_hours": 5.5, "longest_run": "Our DFT code, RPBE single point with band energies (72 atoms, 24 k-points, bands at 56 k-points, spin-polarised): 6.1 min on 16 vCPUs (Intel Xeon)"}], "GGAs with dispersion forces": [{"method": "PBE+D3", "program": "our DFT code", "values": {"volume": 25.52, "a": 11.993, "b": 8.883, "c": 8.625}, "minus_measured": {"volume": -1.0, "a": -0.128, "b": -0.03, "c": -0.212}, "volume_above_measured_percent": -3.8, "magnetic_order": "antiferromagnetic", "vCPU_hours": 6.3, "longest_run": "Our DFT code, PBE+D3 single point with band energies (72 atoms, 32 k-points, bands at 49 k-points, spin-polarised): 8.0 min on 16 vCPUs (Intel Xeon)"}, {"method": "revPBE+D3", "program": "our DFT code", "values": {"volume": 25.18, "a": 11.945, "b": 8.918, "c": 8.51}, "minus_measured": {"volume": -1.34, "a": -0.176, "b": 0.005, "c": -0.327}, "volume_above_measured_percent": -5.1, "magnetic_order": "antiferromagnetic", "vCPU_hours": 6.2, "longest_run": "Our DFT code, revPBE+D3 single point with band energies (72 atoms, 32 k-points, bands at 59 k-points, spin-polarised): 9.7 min on 16 vCPUs (Intel Xeon)"}], "meta-GGAs": [{"method": "LAK", "program": "VASP 6.6.1", "values": {"volume": 28.44, "a": 12.393, "b": 9.013, "c": 9.167}, "minus_measured": {"volume": 1.92, "a": 0.272, "b": 0.1, "c": 0.33}, "volume_above_measured_percent": 7.3, "magnetic_order": "antiferromagnetic"}, {"method": "r²SCAN", "program": "our DFT code", "values": {"volume": 27.16, "a": 12.205, "b": 8.913, "c": 8.989}, "minus_measured": {"volume": 0.64, "a": 0.084, "b": 0.0, "c": 0.152}, "volume_above_measured_percent": 2.4, "magnetic_order": "antiferromagnetic", "vCPU_hours": 6.4, "longest_run": "Our DFT code, r²SCAN single point with band energies (72 atoms, 24 k-points, bands at 27 k-points, spin-polarised): 6.7 min on 16 vCPUs (Intel Xeon)"}, {"method": "r²SCAN", "program": "VASP 6.6.1", "values": {"volume": 27.15, "a": 12.204, "b": 8.914, "c": 8.983}, "minus_measured": {"volume": 0.63, "a": 0.083, "b": 0.001, "c": 0.146}, "volume_above_measured_percent": 2.4, "magnetic_order": "antiferromagnetic"}, {"method": "r²SCAN+D3", "program": "our DFT code", "values": {"volume": 26.46, "a": 12.109, "b": 8.882, "c": 8.856}, "minus_measured": {"volume": -0.06, "a": -0.012, "b": -0.031, "c": 0.019}, "volume_above_measured_percent": -0.2, "magnetic_order": "antiferromagnetic", "vCPU_hours": 6.2, "longest_run": "Our DFT code, r²SCAN+D3 single point with band energies (72 atoms, 24 k-points, bands at 17 k-points, spin-polarised): 4.7 min on 16 vCPUs (Intel Xeon)"}, {"method": "r²SCAN+D4", "program": "our DFT code", "values": {"volume": 26.68, "a": 12.138, "b": 8.891, "c": 8.899}, "minus_measured": {"volume": 0.16, "a": 0.017, "b": -0.022, "c": 0.062}, "volume_above_measured_percent": 0.6, "magnetic_order": "antiferromagnetic", "vCPU_hours": 5.7, "longest_run": "Our DFT code, r²SCAN+D4 single point with band energies (72 atoms, 24 k-points, bands at 27 k-points, spin-polarised): 3.5 min on 16 vCPUs (Intel Xeon)"}, {"method": "r²SCAN+rVV10", "program": "our DFT code", "values": {"volume": 26.4, "a": 12.099, "b": 8.896, "c": 8.831}, "minus_measured": {"volume": -0.12, "a": -0.022, "b": -0.017, "c": -0.006}, "volume_above_measured_percent": -0.4, "magnetic_order": "antiferromagnetic", "vCPU_hours": 4.5, "longest_run": "Our DFT code, r²SCAN+rVV10 single point with band energies (72 atoms, 24 k-points, bands at 33 k-points, spin-polarised): 3.5 min on 16 vCPUs (AMD EPYC)"}], "functionals with a Hubbard U": [{"method": "PBE+U", "program": "our DFT code", "values": {"volume": 27.63, "a": 12.26, "b": 8.914, "c": 9.102}, "minus_measured": {"volume": 1.11, "a": 0.139, "b": 0.001, "c": 0.265}, "volume_above_measured_percent": 4.2, "magnetic_order": "antiferromagnetic", "vCPU_hours": 4.9, "longest_run": "Our DFT code, PBE+U single point with band energies (72 atoms, 24 k-points, bands at 32 k-points, spin-polarised): 4.1 min on 16 vCPUs (Intel Xeon)"}], "hybrid functionals": [{"method": "B3LYP", "program": "our DFT code", "values": {"volume": 29.13, "a": 12.476, "b": 9.02, "c": 9.318}, "minus_measured": {"volume": 2.61, "a": 0.355, "b": 0.107, "c": 0.481}, "volume_above_measured_percent": 9.8, "magnetic_order": "antiferromagnetic", "vCPU_hours": 28, "longest_run": "Our DFT code, B3LYP single point (72 atoms, 2 k-points, spin-polarised): 17 min on 32 vCPUs (AMD EPYC)"}, {"method": "HSE06", "program": "our DFT code", "values": {"volume": 27.31, "a": 12.219, "b": 8.903, "c": 9.037}, "minus_measured": {"volume": 0.79, "a": 0.098, "b": -0.01, "c": 0.2}, "volume_above_measured_percent": 3.0, "magnetic_order": "antiferromagnetic", "vCPU_hours": 25, "longest_run": "Our DFT code, HSE06 single point (72 atoms, 2 k-points, spin-polarised): 15 min on 32 vCPUs (AMD EPYC)"}, {"method": "HSE06+D3", "program": "our DFT code", "values": {"volume": 25.33, "a": 11.95, "b": 8.839, "c": 8.633}, "minus_measured": {"volume": -1.19, "a": -0.171, "b": -0.074, "c": -0.204}, "volume_above_measured_percent": -4.5, "magnetic_order": "antiferromagnetic", "vCPU_hours": 21, "longest_run": "Our DFT code, HSE06+D3 single point (72 atoms, 2 k-points, spin-polarised): 13 min on 32 vCPUs (AMD EPYC)"}, {"method": "HSEsol", "program": "our DFT code", "values": {"volume": 26.0, "a": 12.037, "b": 8.835, "c": 8.802}, "minus_measured": {"volume": -0.52, "a": -0.084, "b": -0.078, "c": -0.035}, "volume_above_measured_percent": -1.9, "magnetic_order": "antiferromagnetic", "vCPU_hours": 146, "longest_run": "Our DFT code, HSEsol relaxation (72 atoms, 2 k-points, spin-polarised, 8 steps): 1.9 h on 32 vCPUs (AMD EPYC)"}, {"method": "PBE0", "program": "our DFT code", "values": {"volume": 27.3, "a": 12.222, "b": 8.907, "c": 9.029}, "minus_measured": {"volume": 0.78, "a": 0.101, "b": -0.006, "c": 0.192}, "volume_above_measured_percent": 3.0, "magnetic_order": "antiferromagnetic", "vCPU_hours": 26, "longest_run": "Our DFT code, PBE0 single point (72 atoms, 2 k-points, spin-polarised): 19 min on 32 vCPUs (AMD EPYC)"}, {"method": "r²SCAN0", "program": "our DFT code", "values": {"volume": 27.32, "a": 12.23, "b": 8.928, "c": 9.007}, "minus_measured": {"volume": 0.8, "a": 0.109, "b": 0.015, "c": 0.17}, "volume_above_measured_percent": 3.0, "magnetic_order": "antiferromagnetic", "vCPU_hours": 39, "longest_run": "Our DFT code, r²SCAN0 single point (72 atoms, 2 k-points, spin-polarised): 30 min on 32 vCPUs (Intel Xeon)"}, {"method": "r²SCANh", "program": "our DFT code", "values": {"volume": 27.21, "a": 12.221, "b": 8.92, "c": 8.986}, "minus_measured": {"volume": 0.69, "a": 0.1, "b": 0.007, "c": 0.149}, "volume_above_measured_percent": 2.6, "magnetic_order": "antiferromagnetic", "vCPU_hours": 36, "longest_run": "Our DFT code, r²SCANh single point (72 atoms, 2 k-points, spin-polarised): 35 min on 32 vCPUs (Intel Xeon)"}]}, "without_a_value": [{"methods": ["BEEF-vdW in VASP"], "why": "It gave no result. VASP was stopped at our time limit for one cycle."}, {"methods": ["vdW-DF2 in VASP", "rev-vdW-DF2 in VASP", "optB86b-vdW in VASP", "optB88-vdW in VASP", "vdW-DF-cx in VASP", "vdW-DF3-opt2 in VASP", "rVV10 in VASP", "revTPSS in VASP"], "why": "It gave no result. It was stopped before it finished."}, {"methods": ["SCAN in VASP"], "why": "Our set-up doesn't run it."}, {"methods": ["MS2 in VASP"], "why": "It gave no result. VASP ran short of memory."}, {"methods": ["OFR2 in VASP"], "why": "Our set-up doesn't run it."}]}